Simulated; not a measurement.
{"formula": "LaRu4Sb12", "space_group": "Im-3", "property": "Sommerfeld coefficient", "units": {"Sommerfeld coefficient": "mJ/(mol K²)"}, "notes": ["A measured coefficient includes the enhancement of the electrons' mass by phonons and by spin fluctuations.", "A value from a ground state's bands leaves out spin–orbit coupling.", "Where a quantity has two measured values, the differences are from the first that is of the same thing as the calculation.", "The starting structure is a calculated one from the Materials Project, with 17 atoms in the primitive cell.", "A method without structure_from relaxed the crystal itself. Its time sums all of its runs on this crystal, with any search of magnetic orders. A method with structure_from starts from that ground state, whose runs its time leaves out, and so does one with relaxed_again_from, which then relaxes the crystal by its own method. Runs on elements and free atoms, which many crystals share, are mostly left out too. Machines differ, so like runs' times can differ severalfold. K-points are counted before symmetry."], "measured": [{"quantity": "Sommerfeld coefficient", "value": 47, "conditions": "at low temperatures, by thermal-relaxation calorimetry, on a single crystal", "source": "Matsuhira et al., Journal of the Physical Society of Japan, 2009"}, {"quantity": "Sommerfeld coefficient", "value": 37, "source": "quoted by Namiki et al., arXiv:0710.0439, 2007"}], "calculated": {"the local density approximation": [{"method": "LDA's bands alone, averaged over about 0.1 eV", "program": "our DFT code", "values": {"Sommerfeld coefficient": 19.5}, "minus_measured": {"Sommerfeld coefficient": -27.5}, "vCPU_hours": 0.15, "longest_run": "Our DFT code, LDA single point with band energies (17 atoms, 5×5×5 k-mesh, bands at 43 k-points): 22 s on 4 vCPUs (Intel Xeon)"}], "GGAs": [{"method": "AM05's bands alone, averaged over about 0.1 eV", "program": "VASP 6.6.1", "values": {"Sommerfeld coefficient": 19.8}, "minus_measured": {"Sommerfeld coefficient": -27.2}}, {"method": "BLYP's bands alone, averaged over about 0.1 eV", "program": "our DFT code", "values": {"Sommerfeld coefficient": 25.6}, "minus_measured": {"Sommerfeld coefficient": -21.4}, "vCPU_hours": 0.16, "longest_run": "Our DFT code, BLYP single point with band energies (17 atoms, 5×5×5 k-mesh, bands at 35 k-points): 28 s on 4 vCPUs (Intel Xeon)"}, {"method": "PBE's bands alone, averaged over about 0.1 eV", "program": "our DFT code", "values": {"Sommerfeld coefficient": 21.1}, "minus_measured": {"Sommerfeld coefficient": -25.9}, "vCPU_hours": 0.15, "longest_run": "Our DFT code, PBE single point with band energies (17 atoms, 5×5×5 k-mesh, bands at 35 k-points): 23 s on 4 vCPUs (Intel Xeon)"}, {"method": "PBEsol's bands alone, averaged over about 0.1 eV", "program": "our DFT code", "values": {"Sommerfeld coefficient": 19.9}, "minus_measured": {"Sommerfeld coefficient": -27.1}, "vCPU_hours": 0.15, "longest_run": "Our DFT code, PBEsol single point with band energies (17 atoms, 5×5×5 k-mesh, bands at 35 k-points): 23 s on 4 vCPUs (Intel Xeon)"}, {"method": "revPBE's bands alone, averaged over about 0.1 eV", "program": "our DFT code", "values": {"Sommerfeld coefficient": 21.4}, "minus_measured": {"Sommerfeld coefficient": -25.6}, "vCPU_hours": 0.17, "longest_run": "Our DFT code, revPBE single point with band energies (17 atoms, 5×5×5 k-mesh, bands at 35 k-points): 26 s on 4 vCPUs (Intel Xeon)"}, {"method": "RPBE's bands alone, averaged over about 0.1 eV", "program": "our DFT code", "values": {"Sommerfeld coefficient": 21.5}, "minus_measured": {"Sommerfeld coefficient": -25.5}, "vCPU_hours": 0.15, "longest_run": "Our DFT code, RPBE single point with band energies (17 atoms, 5×5×5 k-mesh, bands at 35 k-points): 23 s on 4 vCPUs (Intel Xeon)"}], "GGAs with dispersion forces": [{"method": "BEEF-vdW's bands alone, averaged over about 0.1 eV", "program": "VASP 6.6.1", "values": {"Sommerfeld coefficient": 21.9}, "minus_measured": {"Sommerfeld coefficient": -25.1}}, {"method": "optB86b-vdW's bands alone, averaged over about 0.1 eV", "program": "VASP 6.6.1", "values": {"Sommerfeld coefficient": 20.9}, "minus_measured": {"Sommerfeld coefficient": -26.1}}, {"method": "optB88-vdW's bands alone, averaged over about 0.1 eV", "program": "VASP 6.6.1", "values": {"Sommerfeld coefficient": 22.0}, "minus_measured": {"Sommerfeld coefficient": -25.0}}, {"method": "PBE+D3's bands alone, averaged over about 0.1 eV", "program": "our DFT code", "values": {"Sommerfeld coefficient": 19.6}, "minus_measured": {"Sommerfeld coefficient": -27.4}, "vCPU_hours": 0.17, "longest_run": "Our DFT code, PBE+D3 single point with band energies (17 atoms, 5×5×5 k-mesh, bands at 35 k-points): 27 s on 4 vCPUs (Intel Xeon)"}, {"method": "rev-vdW-DF2's bands alone, averaged over about 0.1 eV", "program": "VASP 6.6.1", "values": {"Sommerfeld coefficient": 21.1}, "minus_measured": {"Sommerfeld coefficient": -25.9}}, {"method": "revPBE+D3's bands alone, averaged over about 0.1 eV", "program": "our DFT code", "values": {"Sommerfeld coefficient": 18.5}, "minus_measured": {"Sommerfeld coefficient": -28.5}, "vCPU_hours": 0.16, "longest_run": "Our DFT code, revPBE+D3 single point with band energies (17 atoms, 5×5×5 k-mesh, bands at 43 k-points): 28 s on 4 vCPUs (Intel Xeon)"}, {"method": "rVV10's bands alone, averaged over about 0.1 eV", "program": "VASP 6.6.1", "values": {"Sommerfeld coefficient": 23.1}, "minus_measured": {"Sommerfeld coefficient": -23.9}}, {"method": "vdW-DF-cx's bands alone, averaged over about 0.1 eV", "program": "VASP 6.6.1", "values": {"Sommerfeld coefficient": 20.3}, "minus_measured": {"Sommerfeld coefficient": -26.7}}, {"method": "vdW-DF3-opt2's bands alone, averaged over about 0.1 eV", "program": "VASP 6.6.1", "values": {"Sommerfeld coefficient": 21.1}, "minus_measured": {"Sommerfeld coefficient": -25.9}}], "meta-GGAs": [{"method": "LAK's bands alone, averaged over about 0.1 eV", "program": "VASP 6.6.1", "values": {"Sommerfeld coefficient": 20.7}, "minus_measured": {"Sommerfeld coefficient": -26.3}}, {"method": "MS2's bands alone, averaged over about 0.1 eV", "program": "VASP 6.6.1", "values": {"Sommerfeld coefficient": 18.6}, "minus_measured": {"Sommerfeld coefficient": -28.4}}, {"method": "revTPSS's bands alone, averaged over about 0.1 eV", "program": "VASP 6.6.1", "values": {"Sommerfeld coefficient": 18.7}, "minus_measured": {"Sommerfeld coefficient": -28.3}}, {"method": "r²SCAN's bands alone, averaged over about 0.1 eV", "program": "our DFT code", "values": {"Sommerfeld coefficient": 19.5}, "minus_measured": {"Sommerfeld coefficient": -27.5}, "vCPU_hours": 0.2, "longest_run": "Our DFT code, r²SCAN single point (17 atoms, 5×5×5 k-mesh, spin-polarised, light settings): 21 s on 4 vCPUs (AMD EPYC)"}, {"method": "r²SCAN's bands alone, averaged over about 0.1 eV", "program": "VASP 6.6.1", "values": {"Sommerfeld coefficient": 19.6}, "minus_measured": {"Sommerfeld coefficient": -27.4}}, {"method": "r²SCAN+D3's bands alone, averaged over about 0.1 eV", "program": "our DFT code", "values": {"Sommerfeld coefficient": 19.0}, "minus_measured": {"Sommerfeld coefficient": -28.0}, "vCPU_hours": 0.22, "longest_run": "Our DFT code, r²SCAN+D3 single point (17 atoms, 3×3×3 k-mesh, spin-polarised): 26 s on 4 vCPUs (Intel Xeon)"}, {"method": "r²SCAN+D4's bands alone, averaged over about 0.1 eV", "program": "our DFT code", "values": {"Sommerfeld coefficient": 19.2}, "minus_measured": {"Sommerfeld coefficient": -27.8}, "vCPU_hours": 0.22, "longest_run": "Our DFT code, r²SCAN+D4 single point (17 atoms, 5×5×5 k-mesh, spin-polarised, light settings): 24 s on 4 vCPUs (Intel Xeon)"}, {"method": "r²SCAN+rVV10's bands alone, averaged over about 0.1 eV", "program": "our DFT code", "values": {"Sommerfeld coefficient": 19.1}, "minus_measured": {"Sommerfeld coefficient": -27.9}, "vCPU_hours": 0.33, "longest_run": "Our DFT code, r²SCAN+rVV10 single point (17 atoms, 3×3×3 k-mesh, spin-polarised): 30 s on 4 vCPUs (Intel Xeon)"}, {"method": "SCAN's bands alone, averaged over about 0.1 eV", "program": "VASP 6.6.1", "values": {"Sommerfeld coefficient": 20.1}, "minus_measured": {"Sommerfeld coefficient": -26.9}}]}, "without_a_value": [{"methods": ["OFR2 in VASP"], "why": "Our set-up doesn't run it."}]}